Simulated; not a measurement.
{"formula": "SrSO4", "space_group": "Pnma", "property": "permittivity and refractive index", "units": {}, "notes": ["An index that is measured with visible or near-infrared light lies above its long-wavelength limit, and the more so the nearer the light is to the gap.", "The starting structure is a measured one from the Crystallography Open Database, with 24 atoms in the primitive cell.", "A method without structure_from relaxed the crystal itself. Its time sums all of its runs on this crystal, with any search of magnetic orders. A method with structure_from starts from that ground state, whose runs its time leaves out, and so does one with relaxed_again_from, which then relaxes the crystal by its own method. Runs on elements and free atoms, which many crystals share, are mostly left out too. Machines differ, so like runs' times can differ severalfold. K-points are counted before symmetry."], "notes_on_several_methods": [{"methods": ["B3LYP, of the electrons alone, at long wavelengths", "HSE06+D3, of the electrons alone, at long wavelengths", "HSE06, of the electrons alone, at long wavelengths", "HSEsol, of the electrons alone, at long wavelengths", "PBE0, of the electrons alone, at long wavelengths", "r²SCAN0, of the electrons alone, at long wavelengths", "r²SCANh, of the electrons alone, at long wavelengths"], "note": "The force constants come from a coarser k-mesh than usual, and are corrected by the change that r²SCAN shows between the two."}], "measured": [{"quantity": "refractive index along b", "value": 1.624, "conditions": "for visible light polarised along b", "source": "assessed by Fleischer et al., U.S. Geological Survey Bulletin 1627, 1984", "remark": "In this crystal's measurements, a, b and c should be those of about 8.36, 5.35 and 6.87 Å. They haven't been renamed to suit the calculated cell, which may name its axes otherwise, as may the papers."}], "calculated": {"the local density approximation": [{"method": "LDA, of the electrons alone, at long wavelengths", "program": "our DFT code", "structure_from": "LDA", "calculation": "the dielectric response", "qualified_as": {"refractive index along b": "not at the measured wavelength"}, "caution": "Some of these results are doubtful; see the notes after them.", "values": {"refractive index along b": 1.71}, "vCPU_hours": 0.94, "longest_run": "Our DFT code, LDA DFPT Γ-point phonons, permittivity and Born charges with their ground state (24 atoms, 36 k-points): 3.5 min on 16 vCPUs (Intel Xeon)", "notes_on_the_results": {"notes": ["A vibration at Γ is imaginary, at 27i cm⁻¹, so in LDA the crystal would distort, unless zero-point motion or heat holds it."]}}], "GGAs": [{"method": "BLYP, of the electrons alone, at long wavelengths", "program": "our DFT code", "structure_from": "BLYP", "calculation": "the dielectric response", "qualified_as": {"refractive index along b": "not at the measured wavelength"}, "caution": "Some of these results are doubtful; see the notes after them.", "values": {"refractive index along b": 1.64}, "vCPU_hours": 0.69, "longest_run": "Our DFT code, BLYP DFPT Γ-point phonons, permittivity and Born charges with their ground state (24 atoms, 36 k-points): 2.6 min on 16 vCPUs (AMD EPYC)", "notes_on_the_results": {"notes": ["A vibration at Γ is imaginary, at 44i cm⁻¹, so in BLYP the crystal would distort, unless zero-point motion or heat holds it."]}}, {"method": "PBE, of the electrons alone, at long wavelengths", "program": "our DFT code", "structure_from": "PBE", "calculation": "the dielectric response", "qualified_as": {"refractive index along b": "not at the measured wavelength"}, "caution": "Some of these results are doubtful; see the notes after them.", "values": {"refractive index along b": 1.66}, "vCPU_hours": 0.52, "longest_run": "Our DFT code, PBE DFPT Γ-point phonons, permittivity and Born charges with their ground state (24 atoms, 36 k-points): 2.0 min on 16 vCPUs (AMD EPYC)", "notes_on_the_results": {"notes": ["A vibration at Γ is imaginary, at 39i cm⁻¹, so in PBE the crystal would distort, unless zero-point motion or heat holds it."]}}, {"method": "PBEsol, of the electrons alone, at long wavelengths", "program": "our DFT code", "structure_from": "PBEsol", "calculation": "the dielectric response", "qualified_as": {"refractive index along b": "not at the measured wavelength"}, "caution": "Some of these results are doubtful; see the notes after them.", "values": {"refractive index along b": 1.69}, "vCPU_hours": 1.2, "longest_run": "Our DFT code, PBEsol DFPT Γ-point phonons, permittivity and Born charges with their ground state (24 atoms, 36 k-points): 4.7 min on 16 vCPUs (AMD EPYC)", "notes_on_the_results": {"notes": ["A vibration at Γ is imaginary, at 35i cm⁻¹, so in PBEsol the crystal would distort, unless zero-point motion or heat holds it."]}}, {"method": "PBEsol, on the structure from r²SCAN, of the electrons alone, at long wavelengths", "program": "our DFT code", "structure_from": "r²SCAN", "calculation": "the electrons' response", "qualified_as": {"refractive index along b": "not at the measured wavelength"}, "values": {"refractive index along b": 1.68}, "vCPU_hours": 0.27, "longest_run": "Our DFT code, PBEsol DFPT permittivity and Born charges with their ground state (24 atoms, 36 k-points): 60 s on 16 vCPUs (Intel Xeon)"}, {"method": "revPBE, of the electrons alone, at long wavelengths", "program": "our DFT code", "structure_from": "revPBE", "calculation": "the dielectric response", "qualified_as": {"refractive index along b": "not at the measured wavelength"}, "caution": "Some of these results are doubtful; see the notes after them.", "values": {"refractive index along b": 1.64}, "vCPU_hours": 0.63, "longest_run": "Our DFT code, revPBE DFPT Γ-point phonons, permittivity and Born charges with their ground state (24 atoms, 36 k-points): 2.4 min on 16 vCPUs (AMD EPYC)", "notes_on_the_results": {"notes": ["A vibration at Γ is imaginary, at 41i cm⁻¹, so in revPBE the crystal would distort, unless zero-point motion or heat holds it."]}}, {"method": "RPBE, of the electrons alone, at long wavelengths", "program": "our DFT code", "structure_from": "RPBE", "calculation": "the dielectric response", "qualified_as": {"refractive index along b": "not at the measured wavelength"}, "caution": "Some of these results are doubtful; see the notes after them.", "values": {"refractive index along b": 1.63}, "vCPU_hours": 0.68, "longest_run": "Our DFT code, RPBE DFPT Γ-point phonons, permittivity and Born charges with their ground state (24 atoms, 36 k-points): 2.6 min on 16 vCPUs (Intel Xeon)", "notes_on_the_results": {"notes": ["A vibration at Γ is imaginary, at 41i cm⁻¹, so in RPBE the crystal would distort, unless zero-point motion or heat holds it."]}}], "GGAs with dispersion forces": [{"method": "PBE+D3, of the electrons alone, at long wavelengths", "program": "our DFT code", "structure_from": "PBE+D3", "calculation": "the dielectric response", "qualified_as": {"refractive index along b": "not at the measured wavelength"}, "values": {"refractive index along b": 1.67}, "vCPU_hours": 0.48, "longest_run": "Our DFT code, PBE+D3 DFPT Γ-point phonons, permittivity and Born charges with their ground state (24 atoms, 36 k-points): 1.8 min on 16 vCPUs (AMD EPYC)", "notes_on_the_results": {"notes": ["A vibration at Γ is imaginary, at 26i cm⁻¹, so in PBE+D3 the crystal would distort, unless zero-point motion or heat holds it."]}}, {"method": "revPBE+D3, of the electrons alone, at long wavelengths", "program": "our DFT code", "structure_from": "revPBE+D3", "calculation": "the dielectric response", "qualified_as": {"refractive index along b": "not at the measured wavelength"}, "values": {"refractive index along b": 1.66}, "vCPU_hours": 0.8, "longest_run": "Our DFT code, revPBE+D3 DFPT Γ-point phonons, permittivity and Born charges with their ground state (24 atoms, 36 k-points): 3.0 min on 16 vCPUs (AMD EPYC)"}], "meta-GGAs": [{"method": "r²SCAN with independent particles and r²SCAN's gap, at 589 nm", "program": "our DFT code", "structure_from": "r²SCAN", "calculation": "an absorption spectrum", "qualified_as": {"refractive index": "a mean over directions"}, "values": {"refractive index": 1.71}, "vCPU_hours": 0.31, "longest_run": "Our DFT code, r²SCAN single point with independent-particle optics (24 atoms, 60 k-points, 98 empty bands): 4.3 min on 4 vCPUs (AMD EPYC)", "time_is_shared_with": ["r²SCAN with independent particles and r²SCAN's gap, at long wavelengths"]}, {"method": "r²SCAN with independent particles and r²SCAN's gap, at long wavelengths", "program": "our DFT code", "structure_from": "r²SCAN", "calculation": "an absorption spectrum", "qualified_as": {"refractive index": "a mean over directions; not at the measured wavelength"}, "values": {"refractive index": 1.69}, "vCPU_hours": 0.31, "longest_run": "Our DFT code, r²SCAN single point with independent-particle optics (24 atoms, 60 k-points, 98 empty bands): 4.3 min on 4 vCPUs (AMD EPYC)", "time_is_shared_with": ["r²SCAN with independent particles and r²SCAN's gap, at 589 nm"]}, {"method": "r²SCAN+D3, of the electrons alone, at long wavelengths", "program": "our DFT code", "structure_from": "r²SCAN+D3", "calculation": "the dielectric response", "qualified_as": {"refractive index along b": "not at the measured wavelength"}, "values": {"refractive index along b": 1.64}, "vCPU_hours": 2.1, "longest_run": "Our DFT code, r²SCAN+D3 DFPT Γ-point phonons, permittivity and Born charges with their ground state (24 atoms, 36 k-points): 7.8 min on 16 vCPUs (AMD EPYC)"}, {"method": "r²SCAN, of the electrons alone, at long wavelengths", "program": "our DFT code", "structure_from": "r²SCAN", "calculation": "the dielectric response", "qualified_as": {"refractive index along b": "not at the measured wavelength"}, "values": {"refractive index along b": 1.63}, "vCPU_hours": 2.2, "longest_run": "Our DFT code, r²SCAN DFPT Γ-point phonons, permittivity and Born charges with their ground state (24 atoms, 36 k-points): 8.3 min on 16 vCPUs (Intel Xeon)"}, {"method": "r²SCAN, of the electrons alone, at long wavelengths", "program": "VASP 6.6.1", "structure_from": "r²SCAN", "calculation": "the dielectric response", "qualified_as": {"refractive index along b": "not at the measured wavelength"}, "notes": ["VASP calculated the response to a field from finite fields, and the vibrations at Γ from displacements in r²SCAN, for the crystal as our DFT code relaxed it."], "values": {"refractive index along b": 1.63}}, {"method": "r²SCAN, of the electrons alone, at long wavelengths", "program": "our DFT code", "structure_from": "r²SCAN+rVV10", "calculation": "the dielectric response", "qualified_as": {"refractive index along b": "not at the measured wavelength"}, "values": {"refractive index along b": 1.64}, "vCPU_hours": 2.8, "longest_run": "Our DFT code, r²SCAN+rVV10 finite-difference Γ-point phonons with their ground state (24 atoms, 36 k-points): 9.1 min on 16 vCPUs (AMD EPYC)"}, {"method": "r²SCAN, of the electrons alone, at long wavelengths", "program": "our DFT code", "structure_from": "r²SCAN+D4", "calculation": "the dielectric response", "qualified_as": {"refractive index along b": "not at the measured wavelength"}, "values": {"refractive index along b": 1.64}, "vCPU_hours": 1.7, "longest_run": "Our DFT code, r²SCAN+D4 finite-difference Γ-point phonons with their ground state (24 atoms, 36 k-points): 3.2 min on 16 vCPUs (Intel Xeon)"}, {"method": "r²SCAN, on the structure from r²SCAN, of the electrons alone, at long wavelengths", "program": "our DFT code", "structure_from": "r²SCAN", "calculation": "the electrons' response", "qualified_as": {"refractive index along b": "not at the measured wavelength"}, "values": {"refractive index along b": 1.63}, "vCPU_hours": 0.39, "longest_run": "Our DFT code, r²SCAN DFPT permittivity and Born charges with their ground state (24 atoms, 36 k-points): 87 s on 16 vCPUs (AMD EPYC)"}], "hybrid functionals": [{"method": "B3LYP, of the electrons alone, at long wavelengths", "program": "our DFT code", "structure_from": "B3LYP", "calculation": "the dielectric response", "qualified_as": {"refractive index along b": "not at the measured wavelength"}, "caution": "Some of these results are doubtful; see the notes after them.", "values": {"refractive index along b": 1.6}, "vCPU_hours": 9.6, "longest_run": "Our DFT code, B3LYP DFPT Γ-point phonons with their ground state (24 atoms, 12 k-points): 19 min on 16 vCPUs (AMD EPYC)", "notes_on_the_results": {"notes": ["A vibration at Γ is imaginary, at 41i cm⁻¹, so in B3LYP the crystal would distort, unless zero-point motion or heat holds it."]}}, {"method": "HSE06+D3, of the electrons alone, at long wavelengths", "program": "our DFT code", "structure_from": "HSE06+D3", "calculation": "the dielectric response", "qualified_as": {"refractive index along b": "not at the measured wavelength"}, "values": {"refractive index along b": 1.62}, "vCPU_hours": 13, "longest_run": "Our DFT code, HSE06+D3 DFPT Γ-point phonons with their ground state (24 atoms, 18 k-points): 32 min on 16 vCPUs (AMD EPYC)"}, {"method": "HSE06, of the electrons alone, at long wavelengths", "program": "our DFT code", "structure_from": "HSE06", "calculation": "the dielectric response", "qualified_as": {"refractive index along b": "not at the measured wavelength"}, "caution": "Some of these results are doubtful; see the notes after them.", "values": {"refractive index along b": 1.6}, "vCPU_hours": 9.1, "longest_run": "Our DFT code, HSE06 DFPT Γ-point phonons with their ground state (24 atoms, 12 k-points): 17 min on 16 vCPUs (AMD EPYC)", "notes_on_the_results": {"notes": ["A vibration at Γ is imaginary, at 34i cm⁻¹, so in HSE06 the crystal would distort, unless zero-point motion or heat holds it."]}}, {"method": "HSE06, on the structure from r²SCAN, of the electrons alone, at long wavelengths", "program": "our DFT code", "structure_from": "r²SCAN", "calculation": "the electrons' response", "qualified_as": {"refractive index along b": "not at the measured wavelength"}, "values": {"refractive index along b": 1.62}, "vCPU_hours": 1.9, "longest_run": "Our DFT code, HSE06 DFPT permittivity and Born charges with their ground state (24 atoms, 12 k-points): 6.6 min on 16 vCPUs (AMD EPYC)"}, {"method": "HSEsol, of the electrons alone, at long wavelengths", "program": "our DFT code", "structure_from": "HSEsol", "calculation": "the dielectric response", "qualified_as": {"refractive index along b": "not at the measured wavelength"}, "values": {"refractive index along b": 1.63}, "vCPU_hours": 8.3, "longest_run": "Our DFT code, HSEsol DFPT Γ-point phonons with their ground state (24 atoms, 18 k-points): 17 min on 16 vCPUs (AMD EPYC)", "notes_on_the_results": {"notes": ["A vibration at Γ is imaginary, at 31i cm⁻¹, so in HSEsol the crystal would distort, unless zero-point motion or heat holds it."]}}, {"method": "PBE0, of the electrons alone, at long wavelengths", "program": "our DFT code", "structure_from": "PBE0", "calculation": "the dielectric response", "qualified_as": {"refractive index along b": "not at the measured wavelength"}, "caution": "Some of these results are doubtful; see the notes after them.", "values": {"refractive index along b": 1.6}, "vCPU_hours": 12, "longest_run": "Our DFT code, PBE0 DFPT Γ-point phonons with their ground state (24 atoms, 12 k-points): 26 min on 16 vCPUs (Intel Xeon)", "notes_on_the_results": {"notes": ["A vibration at Γ is imaginary, at 33i cm⁻¹, so in PBE0 the crystal would distort, unless zero-point motion or heat holds it."]}}, {"method": "r²SCAN with independent particles and HSE06's gap, at 589 nm", "program": "our DFT code", "structure_from": "r²SCAN", "calculation": "an absorption spectrum", "qualified_as": {"refractive index": "a mean over directions"}, "values": {"refractive index": 1.66}, "vCPU_hours": 0.56, "longest_run": "Our DFT code, r²SCAN single point with independent-particle optics (24 atoms, 60 k-points, 98 empty bands): 4.3 min on 4 vCPUs (AMD EPYC)", "time_is_shared_with": ["r²SCAN with independent particles and HSE06's gap, at long wavelengths"]}, {"method": "r²SCAN with independent particles and HSE06's gap, at long wavelengths", "program": "our DFT code", "structure_from": "r²SCAN", "calculation": "an absorption spectrum", "qualified_as": {"refractive index": "a mean over directions; not at the measured wavelength"}, "values": {"refractive index": 1.65}, "vCPU_hours": 0.56, "longest_run": "Our DFT code, r²SCAN single point with independent-particle optics (24 atoms, 60 k-points, 98 empty bands): 4.3 min on 4 vCPUs (AMD EPYC)", "time_is_shared_with": ["r²SCAN with independent particles and HSE06's gap, at 589 nm"]}, {"method": "r²SCAN0, of the electrons alone, at long wavelengths", "program": "our DFT code", "structure_from": "r²SCAN0", "calculation": "the dielectric response", "qualified_as": {"refractive index along b": "not at the measured wavelength"}, "caution": "Some of these results are doubtful; see the notes after them.", "values": {"refractive index along b": 1.6}, "vCPU_hours": 9.5, "longest_run": "Our DFT code, r²SCAN0 DFPT Γ-point phonons with their ground state (24 atoms, 12 k-points): 16 min on 16 vCPUs (AMD EPYC)", "notes_on_the_results": {"notes": ["No mean frequency of the polar vibrations is given, since the lowest vibration came out imaginary.", "The lowest frequency is too near zero to tell whether the crystal would distort, since for such a vibration a real one under 23 cm⁻¹ can't be told from an imaginary one."]}}, {"method": "r²SCANh, of the electrons alone, at long wavelengths", "program": "our DFT code", "structure_from": "r²SCANh", "calculation": "the dielectric response", "qualified_as": {"refractive index along b": "not at the measured wavelength"}, "values": {"refractive index along b": 1.62}, "vCPU_hours": 12, "longest_run": "Our DFT code, r²SCANh DFPT Γ-point phonons with their ground state (24 atoms, 12 k-points): 29 min on 16 vCPUs (AMD EPYC)"}], "GW and the Bethe–Salpeter equation": [{"method": "r²SCAN with independent particles and G₀W₀'s gap, at 589 nm", "program": "our DFT code", "structure_from": "r²SCAN", "calculation": "an absorption spectrum", "qualified_as": {"refractive index": "a mean over directions"}, "notes": ["A shift to G₀W₀'s gap, with no excitons to draw the absorption back down, tends to make the index and its dispersion too low, most where the gap is wide."], "values": {"refractive index": 1.61}, "vCPU_hours": 8.5, "longest_run": "Our DFT code, G₀W₀@r²SCAN quasiparticle energies with their ground state (24 atoms, 2 k-points, 3,013 bands, 260 eV screening cutoff): 15 min on 16 vCPUs (AMD EPYC)", "time_is_shared_with": ["r²SCAN with independent particles and G₀W₀'s gap, at long wavelengths"]}, {"method": "r²SCAN with independent particles and G₀W₀'s gap, at long wavelengths", "program": "our DFT code", "structure_from": "r²SCAN", "calculation": "an absorption spectrum", "qualified_as": {"refractive index": "a mean over directions; not at the measured wavelength"}, "notes": ["A shift to G₀W₀'s gap, with no excitons to draw the absorption back down, tends to make the index and its dispersion too low, most where the gap is wide."], "values": {"refractive index": 1.6}, "vCPU_hours": 8.5, "longest_run": "Our DFT code, G₀W₀@r²SCAN quasiparticle energies with their ground state (24 atoms, 2 k-points, 3,013 bands, 260 eV screening cutoff): 15 min on 16 vCPUs (AMD EPYC)", "time_is_shared_with": ["r²SCAN with independent particles and G₀W₀'s gap, at 589 nm"]}]}}